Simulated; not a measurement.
{"formula": "Be3Al2Si6O18", "space_group": "P6/mcc", "property": "sound and Debye temperature", "units": {"Debye temperature": "K"}, "notes": ["The starting structure is a measured one from the Crystallography Open Database, with 58 atoms in the primitive cell.", "A method without structure_from relaxed the crystal itself. Its time sums all of its runs on this crystal, with any search of magnetic orders. A method with structure_from starts from that ground state, whose runs its time leaves out, and so does one with relaxed_again_from, which then relaxes the crystal by its own method. Runs on elements and free atoms, which many crystals share, are mostly left out too. Machines differ, so like runs' times can differ severalfold. K-points are counted before symmetry."], "measured": [{"quantity": "Debye temperature", "value": 799, "conditions": "from the elastic constants, on a single crystal", "source": "assessed by Robie, USGS Open-File Report 88-663, 1988"}], "calculated": {"hybrid functionals": [{"method": "B3LYP, from the polycrystal's moduli", "program": "dft", "structure_from": "B3LYP", "calculation": "small strains in a hybrid", "notes": ["The DFT code strained the relaxed crystal in B3LYP. Its stresses are corrected for a coarse k-mesh by runs of r²SCAN."], "values": {"Debye temperature": 805}, "minus_measured": {"Debye temperature": 6}, "vCPU_hours": 11, "longest_run": "B3LYP relaxation in a fixed cell for the elastic constants (58 atoms, 2×2×2 k-mesh, 5 steps): 6.3 min on 16 vCPUs (AMD EPYC)"}, {"method": "HSE06+D3, from the polycrystal's moduli", "program": "dft", "structure_from": "HSE06+D3", "calculation": "small strains in HSE06", "notes": ["The DFT code strained the relaxed crystal in HSE06+D3. Its stresses are corrected for a coarse k-mesh by runs of r²SCAN+rVV10."], "values": {"Debye temperature": 802}, "minus_measured": {"Debye temperature": 3}, "vCPU_hours": 8.5, "longest_run": "HSE06+D3 relaxation in a fixed cell for the elastic constants (58 atoms, 2×2×2 k-mesh, 2 steps): 4.4 min on 16 vCPUs (Intel Xeon)"}, {"method": "HSE06, from the polycrystal's moduli", "program": "dft", "structure_from": "HSE06", "calculation": "small strains in HSE06", "notes": ["The DFT code strained the relaxed crystal in HSE06. Its stresses are corrected for a coarse k-mesh by runs of r²SCAN."], "values": {"Debye temperature": 803}, "minus_measured": {"Debye temperature": 4}, "vCPU_hours": 8.0, "longest_run": "HSE06 relaxation in a fixed cell for the elastic constants (58 atoms, 2×2×2 k-mesh, 3 steps): 4.9 min on 16 vCPUs (AMD EPYC)"}, {"method": "HSEsol, from the polycrystal's moduli", "program": "dft", "structure_from": "HSEsol", "calculation": "small strains in a hybrid", "notes": ["The DFT code strained the relaxed crystal in HSEsol. Its stresses are corrected for a coarse k-mesh by runs of r²SCAN."], "values": {"Debye temperature": 802}, "minus_measured": {"Debye temperature": 3}, "vCPU_hours": 9.4, "longest_run": "HSEsol relaxation in a fixed cell for the elastic constants (58 atoms, 2×2×2 k-mesh, 5 steps): 5.8 min on 32 vCPUs (AMD EPYC)"}, {"method": "PBE0, from the polycrystal's moduli", "program": "dft", "structure_from": "PBE0", "calculation": "small strains in a hybrid", "notes": ["The DFT code strained the relaxed crystal in PBE0. Its stresses are corrected for a coarse k-mesh by runs of r²SCAN."], "values": {"Debye temperature": 803}, "minus_measured": {"Debye temperature": 4}, "vCPU_hours": 9.3, "longest_run": "PBE0 relaxation in a fixed cell for the elastic constants (58 atoms, 2×2×2 k-mesh, 3 steps): 5.6 min on 16 vCPUs (Intel Xeon)"}, {"method": "r²SCAN0, from the polycrystal's moduli", "program": "dft", "structure_from": "r²SCAN0", "calculation": "small strains in a hybrid", "notes": ["The DFT code strained the relaxed crystal in r²SCAN0. Its stresses are corrected for a coarse k-mesh by runs of r²SCAN."], "values": {"Debye temperature": 822}, "minus_measured": {"Debye temperature": 23}, "vCPU_hours": 14, "longest_run": "r²SCAN0 relaxation in a fixed cell for the elastic constants (58 atoms, 2×2×2 k-mesh, 6 steps): 9.8 min on 32 vCPUs (Intel Xeon)"}, {"method": "r²SCANh, from the polycrystal's moduli", "program": "dft", "structure_from": "r²SCANh", "calculation": "small strains in a hybrid", "notes": ["The DFT code strained the relaxed crystal in r²SCANh. Its stresses are corrected for a coarse k-mesh by runs of r²SCAN."], "values": {"Debye temperature": 812}, "minus_measured": {"Debye temperature": 13}, "vCPU_hours": 8.2, "longest_run": "r²SCANh relaxation in a fixed cell for the elastic constants (58 atoms, 2×2×2 k-mesh, 3 steps): 4.2 min on 32 vCPUs (Intel Xeon)"}]}}